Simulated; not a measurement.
{"formula": "Cs2HgSe2", "space_group": "Pbam", "property": "cell", "units": {"volume": "Å³ per atom", "a": "Å", "b": "Å", "c": "Å"}, "notes": ["The measured volume is a single paper's, mostly at room temperature, and other papers' can differ from it by 1 or 2%.", "A calculated cell leaves out zero-point and thermal expansion, unless its method names them.", "The starting structure is a measured one from the Crystallography Open Database, with 10 atoms in the primitive cell.", "A method without structure_from relaxed the crystal itself. Its time sums all of its runs on this crystal, with any search of magnetic orders. A method with structure_from starts from that ground state, whose runs its time leaves out, and so does one with relaxed_again_from, which then relaxes the crystal by its own method. Runs on elements and free atoms, which many crystals share, are mostly left out too. Machines differ, so like runs' times can differ severalfold. K-points are counted before symmetry."], "measured": [{"quantity": "volume", "value": 39.83, "conditions": "at 100 K", "source": "Donsbach and Dehnen, Inorganic Chemistry Frontiers, 2016; COD 4349600"}, {"quantity": "a", "value": 8.185, "conditions": "at 100 K", "source": "Donsbach and Dehnen, Inorganic Chemistry Frontiers, 2016; COD 4349600"}, {"quantity": "b", "value": 10.33, "conditions": "at 100 K", "source": "Donsbach and Dehnen, Inorganic Chemistry Frontiers, 2016; COD 4349600"}, {"quantity": "c", "value": 4.711, "conditions": "at 100 K", "source": "Donsbach and Dehnen, Inorganic Chemistry Frontiers, 2016; COD 4349600"}], "calculated": {"the local density approximation": [{"method": "LDA", "program": "our DFT code", "values": {"volume": 37.09, "a": 8.031, "b": 9.979, "c": 4.628}, "minus_measured": {"volume": -2.74, "a": -0.154, "b": -0.351, "c": -0.083}, "volume_above_measured_percent": -6.9, "vCPU_hours": 0.096, "longest_run": "Our DFT code, LDA relaxation (10 atoms, 45 k-points, 7 steps): 15 s on 4 vCPUs (AMD EPYC)"}], "GGAs": [{"method": "AM05", "program": "VASP 6.6.1", "values": {"volume": 42.26, "a": 8.351, "b": 10.515, "c": 4.812}, "minus_measured": {"volume": 2.43, "a": 0.166, "b": 0.185, "c": 0.101}, "volume_above_measured_percent": 6.1}, {"method": "BLYP", "program": "our DFT code", "values": {"volume": 48.16, "a": 8.798, "b": 10.881, "c": 5.03}, "minus_measured": {"volume": 8.33, "a": 0.613, "b": 0.551, "c": 0.319}, "volume_above_measured_percent": 20.9, "vCPU_hours": 0.11, "longest_run": "Our DFT code, BLYP single point with band energies (10 atoms, 24 k-points, bands at 58 k-points): 19 s on 4 vCPUs (AMD EPYC)"}, {"method": "PBE", "program": "VASP 6.6.1", "values": {"volume": 43.69, "a": 8.454, "b": 10.617, "c": 4.867}, "minus_measured": {"volume": 3.86, "a": 0.269, "b": 0.287, "c": 0.156}, "volume_above_measured_percent": 9.7}, {"method": "PBE", "program": "our DFT code", "values": {"volume": 43.69, "a": 8.455, "b": 10.618, "c": 4.867}, "minus_measured": {"volume": 3.86, "a": 0.27, "b": 0.288, "c": 0.156}, "volume_above_measured_percent": 9.7, "vCPU_hours": 0.098, "longest_run": "Our DFT code, PBE single point with band energies (10 atoms, 24 k-points, bands at 57 k-points): 20 s on 4 vCPUs (AMD EPYC)"}, {"method": "PBEsol", "program": "our DFT code", "values": {"volume": 39.71, "a": 8.187, "b": 10.279, "c": 4.719}, "minus_measured": {"volume": -0.12, "a": 0.002, "b": -0.051, "c": 0.008}, "volume_above_measured_percent": -0.3, "vCPU_hours": 0.077, "longest_run": "Our DFT code, PBEsol relaxation (10 atoms, 96 k-points, 2 steps): 17 s on 4 vCPUs (AMD EPYC)"}, {"method": "PBEsol", "program": "VASP 6.6.1", "values": {"volume": 39.73, "a": 8.188, "b": 10.281, "c": 4.72}, "minus_measured": {"volume": -0.1, "a": 0.003, "b": -0.049, "c": 0.009}, "volume_above_measured_percent": -0.3}, {"method": "revPBE", "program": "our DFT code", "values": {"volume": 48.22, "a": 8.846, "b": 10.83, "c": 5.033}, "minus_measured": {"volume": 8.39, "a": 0.661, "b": 0.5, "c": 0.322}, "volume_above_measured_percent": 21.1, "vCPU_hours": 0.1, "longest_run": "Our DFT code, revPBE relaxation (10 atoms, 45 k-points, 8 steps): 23 s on 4 vCPUs (AMD EPYC)"}, {"method": "RPBE", "program": "our DFT code", "values": {"volume": 49.61, "a": 8.982, "b": 10.864, "c": 5.084}, "minus_measured": {"volume": 9.78, "a": 0.797, "b": 0.534, "c": 0.373}, "volume_above_measured_percent": 24.5, "vCPU_hours": 0.12, "longest_run": "Our DFT code, RPBE relaxation (10 atoms, 45 k-points, 8 steps): 24 s on 4 vCPUs (AMD EPYC)"}], "GGAs with dispersion forces": [{"method": "BEEF-vdW", "program": "VASP 6.6.1", "values": {"volume": 45.15, "a": 8.553, "b": 10.722, "c": 4.924}, "minus_measured": {"volume": 5.32, "a": 0.368, "b": 0.392, "c": 0.213}, "volume_above_measured_percent": 13.4}, {"method": "optB86b-vdW", "program": "VASP 6.6.1", "values": {"volume": 40.05, "a": 8.237, "b": 10.261, "c": 4.739}, "minus_measured": {"volume": 0.22, "a": 0.052, "b": -0.069, "c": 0.028}, "volume_above_measured_percent": 0.5}, {"method": "optB88-vdW", "program": "VASP 6.6.1", "values": {"volume": 40.61, "a": 8.281, "b": 10.303, "c": 4.76}, "minus_measured": {"volume": 0.78, "a": 0.096, "b": -0.027, "c": 0.049}, "volume_above_measured_percent": 2.0}, {"method": "PBE+D3", "program": "our DFT code", "values": {"volume": 40.66, "a": 8.258, "b": 10.359, "c": 4.753}, "minus_measured": {"volume": 0.83, "a": 0.073, "b": 0.029, "c": 0.042}, "volume_above_measured_percent": 2.1, "vCPU_hours": 0.086, "longest_run": "Our DFT code, PBE+D3 single point with band energies (10 atoms, 45 k-points, bands at 52 k-points): 18 s on 4 vCPUs (AMD EPYC)"}, {"method": "rev-vdW-DF2", "program": "VASP 6.6.1", "values": {"volume": 40.42, "a": 8.257, "b": 10.295, "c": 4.755}, "minus_measured": {"volume": 0.59, "a": 0.072, "b": -0.035, "c": 0.044}, "volume_above_measured_percent": 1.5}, {"method": "revPBE+D3", "program": "our DFT code", "values": {"volume": 41.47, "a": 8.305, "b": 10.449, "c": 4.778}, "minus_measured": {"volume": 1.64, "a": 0.12, "b": 0.119, "c": 0.067}, "volume_above_measured_percent": 4.1, "vCPU_hours": 0.19, "longest_run": "Our DFT code, revPBE+D3 relaxation (10 atoms, 96 k-points, 2 steps): 25 s on 16 vCPUs (Intel Xeon)"}, {"method": "rVV10", "program": "VASP 6.6.1", "values": {"volume": 40.72, "a": 8.298, "b": 10.285, "c": 4.772}, "minus_measured": {"volume": 0.89, "a": 0.113, "b": -0.045, "c": 0.061}, "volume_above_measured_percent": 2.2}, {"method": "vdW-DF-cx", "program": "VASP 6.6.1", "values": {"volume": 39.76, "a": 8.21, "b": 10.253, "c": 4.724}, "minus_measured": {"volume": -0.07, "a": 0.025, "b": -0.077, "c": 0.013}, "volume_above_measured_percent": -0.2}, {"method": "vdW-DF2", "program": "VASP 6.6.1", "values": {"volume": 44.75, "a": 8.55, "b": 10.65, "c": 4.915}, "minus_measured": {"volume": 4.92, "a": 0.365, "b": 0.32, "c": 0.204}, "volume_above_measured_percent": 12.3}, {"method": "vdW-DF3-opt2", "program": "VASP 6.6.1", "values": {"volume": 39.82, "a": 8.221, "b": 10.23, "c": 4.734}, "minus_measured": {"volume": -0.01, "a": 0.036, "b": -0.1, "c": 0.023}, "volume_above_measured_percent": 0.0}], "meta-GGAs": [{"method": "LAK", "program": "VASP 6.6.1", "values": {"volume": 42.42, "a": 8.373, "b": 10.507, "c": 4.822}, "minus_measured": {"volume": 2.59, "a": 0.188, "b": 0.177, "c": 0.111}, "volume_above_measured_percent": 6.5}, {"method": "MS2", "program": "VASP 6.6.1", "values": {"volume": 41.66, "a": 8.328, "b": 10.445, "c": 4.79}, "minus_measured": {"volume": 1.83, "a": 0.143, "b": 0.115, "c": 0.079}, "volume_above_measured_percent": 4.6}, {"method": "revTPSS", "program": "VASP 6.6.1", "values": {"volume": 42.17, "a": 8.34, "b": 10.525, "c": 4.804}, "minus_measured": {"volume": 2.34, "a": 0.155, "b": 0.195, "c": 0.093}, "volume_above_measured_percent": 5.9}, {"method": "r²SCAN", "program": "our DFT code", "values": {"volume": 41.8, "a": 8.322, "b": 10.465, "c": 4.8}, "minus_measured": {"volume": 1.97, "a": 0.137, "b": 0.135, "c": 0.089}, "volume_above_measured_percent": 4.9, "vCPU_hours": 0.25, "longest_run": "Our DFT code, r²SCAN single point with band energies (10 atoms, 24 k-points, bands at 62 k-points): 23 s on 16 vCPUs (AMD EPYC)"}, {"method": "r²SCAN", "program": "VASP 6.6.1", "values": {"volume": 41.76, "a": 8.317, "b": 10.464, "c": 4.799}, "minus_measured": {"volume": 1.93, "a": 0.132, "b": 0.134, "c": 0.088}, "volume_above_measured_percent": 4.8}, {"method": "r²SCAN", "program": "ABINIT 10.8.3", "values": {"volume": 42.01, "a": 8.344, "b": 10.469, "c": 4.809}, "minus_measured": {"volume": 2.18, "a": 0.159, "b": 0.139, "c": 0.098}, "volume_above_measured_percent": 5.5}, {"method": "r²SCAN+D3", "program": "our DFT code", "values": {"volume": 40.5, "a": 8.25, "b": 10.335, "c": 4.75}, "minus_measured": {"volume": 0.67, "a": 0.065, "b": 0.005, "c": 0.039}, "volume_above_measured_percent": 1.7, "vCPU_hours": 0.17, "longest_run": "Our DFT code, r²SCAN+D3 relaxation (10 atoms, 45 k-points, 6 steps): 26 s on 4 vCPUs (AMD EPYC)"}, {"method": "r²SCAN+D4", "program": "our DFT code", "values": {"volume": 41.03, "a": 8.279, "b": 10.39, "c": 4.77}, "minus_measured": {"volume": 1.2, "a": 0.094, "b": 0.06, "c": 0.059}, "volume_above_measured_percent": 3.0, "vCPU_hours": 0.13, "longest_run": "Our DFT code, r²SCAN+D4 single point (10 atoms, 45 k-points, spin-polarised): 16 s on 4 vCPUs (AMD EPYC)"}, {"method": "r²SCAN+rVV10", "program": "our DFT code", "values": {"volume": 39.95, "a": 8.221, "b": 10.265, "c": 4.734}, "minus_measured": {"volume": 0.12, "a": 0.036, "b": -0.065, "c": 0.023}, "volume_above_measured_percent": 0.3, "vCPU_hours": 0.19, "longest_run": "Our DFT code, r²SCAN+rVV10 single point (10 atoms, 45 k-points, spin-polarised): 16 s on 4 vCPUs (AMD EPYC)"}, {"method": "r²SCAN-L", "program": "VASP 6.6.1", "values": {"volume": 41.64, "a": 8.332, "b": 10.435, "c": 4.789}, "minus_measured": {"volume": 1.81, "a": 0.147, "b": 0.105, "c": 0.078}, "volume_above_measured_percent": 4.5}, {"method": "SCAN", "program": "VASP 6.6.1", "values": {"volume": 41.19, "a": 8.274, "b": 10.411, "c": 4.781}, "minus_measured": {"volume": 1.36, "a": 0.089, "b": 0.081, "c": 0.07}, "volume_above_measured_percent": 3.4}], "hybrid functionals": [{"method": "B3LYP", "program": "our DFT code", "values": {"volume": 46.13, "a": 8.633, "b": 10.786, "c": 4.954}, "minus_measured": {"volume": 6.3, "a": 0.448, "b": 0.456, "c": 0.243}, "volume_above_measured_percent": 15.8, "vCPU_hours": 0.87, "longest_run": "Our DFT code, B3LYP relaxation (10 atoms, 16 k-points, 5 steps): 74 s on 16 vCPUs (Intel Xeon)"}, {"method": "HSE06", "program": "our DFT code", "values": {"volume": 42.85, "a": 8.396, "b": 10.575, "c": 4.826}, "minus_measured": {"volume": 3.02, "a": 0.211, "b": 0.245, "c": 0.115}, "volume_above_measured_percent": 7.6, "vCPU_hours": 1.5, "longest_run": "Our DFT code, HSE06 relaxation (10 atoms, 16 k-points, 5 steps): 2.5 min on 16 vCPUs (Intel Xeon)"}, {"method": "HSE06", "program": "VASP 6.6.1", "values": {"volume": 42.85, "a": 8.387, "b": 10.567, "c": 4.835}, "minus_measured": {"volume": 3.02, "a": 0.202, "b": 0.237, "c": 0.124}, "volume_above_measured_percent": 7.6}, {"method": "HSE06+D3", "program": "our DFT code", "values": {"volume": 38.72, "a": 8.132, "b": 10.203, "c": 4.667}, "minus_measured": {"volume": -1.11, "a": -0.053, "b": -0.127, "c": -0.044}, "volume_above_measured_percent": -2.8, "vCPU_hours": 0.6, "longest_run": "Our DFT code, HSE06+D3 relaxation (10 atoms, 16 k-points, 4 steps): 50 s on 16 vCPUs (Intel Xeon)"}, {"method": "HSEsol", "program": "our DFT code", "values": {"volume": 40.03, "a": 8.213, "b": 10.335, "c": 4.716}, "minus_measured": {"volume": 0.2, "a": 0.028, "b": 0.005, "c": 0.005}, "volume_above_measured_percent": 0.5, "vCPU_hours": 3.5, "longest_run": "Our DFT code, HSEsol relaxation (10 atoms, 16 k-points, 5 steps): 6.9 min on 16 vCPUs (Intel Xeon)"}, {"method": "PBE0", "program": "our DFT code", "values": {"volume": 42.7, "a": 8.384, "b": 10.568, "c": 4.819}, "minus_measured": {"volume": 2.87, "a": 0.199, "b": 0.238, "c": 0.108}, "volume_above_measured_percent": 7.2, "vCPU_hours": 1.0, "longest_run": "Our DFT code, PBE0 relaxation (10 atoms, 16 k-points, 5 steps): 1.7 min on 16 vCPUs (Intel Xeon)"}, {"method": "r²SCAN0", "program": "our DFT code", "values": {"volume": 41.56, "a": 8.299, "b": 10.474, "c": 4.781}, "minus_measured": {"volume": 1.73, "a": 0.114, "b": 0.144, "c": 0.07}, "volume_above_measured_percent": 4.3, "vCPU_hours": 0.93, "longest_run": "Our DFT code, r²SCAN0 single point with band energies (10 atoms, 45 k-points, bands at 3 k-points): 94 s on 16 vCPUs (Intel Xeon)"}, {"method": "r²SCANh", "program": "our DFT code", "values": {"volume": 41.71, "a": 8.315, "b": 10.469, "c": 4.792}, "minus_measured": {"volume": 1.88, "a": 0.13, "b": 0.139, "c": 0.081}, "volume_above_measured_percent": 4.7, "vCPU_hours": 0.68, "longest_run": "Our DFT code, r²SCANh relaxation (10 atoms, 16 k-points, 4 steps): 54 s on 16 vCPUs (Intel Xeon)"}]}, "without_a_value": [{"methods": ["OFR2 in VASP"], "why": "Our set-up doesn't run it."}]}